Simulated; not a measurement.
{"formula": "TmPO4", "space_group": "I4_1/amd", "property": "thermal expansion", "units": {"mean linear thermal expansion": "10⁻⁶/K"}, "notes": ["The starting structure is a measured one from the Crystallography Open Database, with 12 atoms in the primitive cell.", "Our PAW files hold the 4f electrons of Tm in the core, as those of a trivalent ion, so its 4f moments and levels are left out unless a method treats that shell by name.", "A method without structure_from relaxed the crystal itself. Its time sums all of its runs on this crystal, with any search of magnetic orders. A method with structure_from starts from that ground state, whose runs its time leaves out, and so does one with relaxed_again_from, which then relaxes the crystal by its own method. Runs on elements and free atoms, which many crystals share, are mostly left out too. Machines differ, so like runs' times can differ severalfold. K-points are counted before symmetry."], "measured": [{"quantity": "mean linear thermal expansion", "value": 6, "conditions": "from 293 to 1,273 K, on a polycrystal", "source": "Hikichi et al., Phosphorus Research Bulletin, 1998"}], "calculated": {"learned potentials": [{"method": "PET-OMat, quasi-harmonic to first order, on a structure that the potential relaxed and DFT didn't", "program": "the learned potential PET-OMat", "relaxed_again_from": "r²SCAN", "calculation": "quasi-harmonic phonons in a learned potential", "qualified_as": {"mean linear thermal expansion": "a mean over directions"}, "notes": ["This first-order formula was chosen here over the full quasi-harmonic one because it matched measured expansions better, and this crystal may have been among those compared."], "values": {"mean linear thermal expansion": 5.84}, "minus_measured": {"mean linear thermal expansion": -0.16}, "vCPU_hours": 0.11, "longest_run": "The learned potential PET-OMat, relaxation, and quasi-harmonic phonons in supercells (12-atom unit cell): 89 s on 4 vCPUs (Intel Xeon)", "notes_on_the_results": {"notes": ["The axes are those of its cell in I4_1/amd, with a = 6.88 and c = 6.00 Å. The values along them are very unsure: the length of our pulls alone can part two equivalent directions by 10 × 10⁻⁶/K, as it did when hcp Zr was treated as orthorhombic. It leaves out electrons, spins, defects, melting and other changes of phase, and any anharmonicity beyond the modes' shift with strain."]}}], "GGAs": [{"method": "PBEsol, quasi-harmonic to first order, on the crystal relaxed again in that", "program": "The DFT code; the learned potential PET-OMat", "relaxed_again_from": "r²SCAN", "calculation": "quasi-harmonic phonons", "qualified_as": {"mean linear thermal expansion": "a mean over directions"}, "notes": ["Learned potentials only chose its wavevectors and screened its stability.", "This first-order formula was chosen here over the full quasi-harmonic one because it matched measured expansions better, and this crystal may have been among those compared."], "values": {"mean linear thermal expansion": 5.56}, "minus_measured": {"mean linear thermal expansion": -0.44}, "vCPU_hours": 1.4, "longest_run": "PBEsol single point (48 atoms, 3×3×3 k-mesh): 36 s on 16 vCPUs (Intel Xeon)"}], "meta-GGAs": [{"method": "r²SCAN, quasi-harmonic to first order", "program": "The DFT code; the learned potential PET-OMat", "structure_from": "r²SCAN", "calculation": "quasi-harmonic phonons", "qualified_as": {"mean linear thermal expansion": "a mean over directions"}, "notes": ["Learned potentials only chose its wavevectors and screened its stability.", "This first-order formula was chosen here over the full quasi-harmonic one because it matched measured expansions better, and this crystal may have been among those compared."], "values": {"mean linear thermal expansion": 5.38}, "minus_measured": {"mean linear thermal expansion": -0.62}, "vCPU_hours": 3.9, "longest_run": "r²SCAN single point (48 atoms, 3×3×3 k-mesh): 1.7 min on 16 vCPUs (Intel Xeon)"}]}, "without_a_value": [{"methods": ["quasi-harmonic phonons in a learned potential (potential: PET-MAD), on r²SCAN"]}, {"methods": ["quasi-harmonic phonons in a learned potential (potential: PET-OMAD), on r²SCAN"]}]}